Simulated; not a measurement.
{"formula": "FeI2", "space_group": "P-3m1", "property": "magnetic order and moments", "units": {"spin moment of Fe": "μB"}, "notes": ["A real order can be non-collinear, or repeat over a longer distance than any of the few arrangements that are calculated.", "An ordered moment that is measured by neutrons includes the orbital part, and in an antiferromagnet is lowered by zero-point fluctuations of the spins, while a calculated one is the spin within a sphere.", "An atom's calculated moment is the spin within a sphere whose radius is about 0.4 of its shortest bond. That isn't what is measured: in an ionic crystal it leaves out part of the ion's spin, a tenth in one test. So no difference from a measured moment is worked out.", "A calculated order is given here only by its sort, so an antiferromagnetic one may have another pattern than the measured one.", "The measured volume is a single paper's, mostly at room temperature, and other papers' can differ from it by 1 or 2%.", "A ground state's magnetic order is among collinear orders.", "A ground state's spin moment of Fe is of the spin within an atomic sphere.", "A hybrid's magnetic order is among a few collinear orders from r²SCAN's search.", "The starting structure is a calculated one from the Materials Project, with 3 atoms in the primitive cell.", "The ground states with a U are in r²SCAN+U+rVV10 (U = 2.5 eV on Fe) and PBE+U (U = 3.5 eV on Fe).", "Each ground state has the lowest of a few collinear magnetic orders, which needn't be the real crystal's.", "A method without structure_from relaxed the crystal itself. Its time sums all of its runs on this crystal, with any search of magnetic orders. A method with structure_from starts from that ground state, whose runs its time leaves out, and so does one with relaxed_again_from, which then relaxes the crystal by its own method. Runs on elements and free atoms, which many crystals share, are mostly left out too. Machines differ, so like runs' times can differ severalfold. K-points are counted before symmetry."], "notes_on_several_methods": [{"methods": ["BLYP", "PBE", "PBEsol", "revPBE", "optB86b-vdW", "optB88-vdW", "PBE+D3", "rev-vdW-DF2", "revPBE+D3", "rVV10", "vdW-DF-cx", "vdW-DF3-opt2"], "note": "The ground state's runs didn't search the filling of the open d or f shell, so a state of lower energy, perhaps with a gap, may have been missed."}], "caution": "Some of these results are doubtful; see the notes after them.", "measured": [{"quantity": "magnetic order", "value": "antiferromagnetic", "conditions": "in up-up-down-down stripes within each layer, at 1.8 K, by neutron diffraction, on a single crystal", "source": "Bai et al., arXiv:2004.05623, 2020"}, {"quantity": "ordered moment of Fe", "value": 3.7, "source": "quoted by McGuire, arXiv:1704.08225, 2017"}], "calculated": {"the local density approximation": [{"method": "LDA", "program": "our DFT code", "values": {"magnetic order": "none", "spin moment of Fe": 0.0}, "volume_above_measured_percent": -23.0, "vCPU_hours": 1.1, "longest_run": "Our DFT code, LDA relaxation (3 atoms, 2,890 k-points, spin-polarised, 4 steps): 76 s on 16 vCPUs (AMD EPYC)"}], "GGAs": [{"method": "BLYP", "program": "our DFT code", "qualified_as": {"magnetic order": "undecided"}, "caution": "Some of these results are doubtful; see the notes after them.", "values": {"magnetic order": "ferromagnetic", "spin moment of Fe": 3.46}, "volume_above_measured_percent": 80.2, "vCPU_hours": 3.2, "longest_run": "Our DFT code, BLYP relaxation, unconverged (3 atoms, 405 k-points, spin-polarised, 31 steps): 5.0 min on 4 vCPUs (Intel Xeon)", "notes_on_the_results": {"notes": ["Its relaxation moved far from the starting structure, so its bonding may differ from the real crystal's."]}}, {"method": "PBE", "program": "VASP 6.6.1", "qualified_as": {"magnetic order": "undecided"}, "values": {"magnetic order": "antiferromagnetic", "spin moment of Fe": 3.44}, "volume_above_measured_percent": 11.4}, {"method": "PBE", "program": "our DFT code", "qualified_as": {"magnetic order": "undecided"}, "values": {"magnetic order": "antiferromagnetic", "spin moment of Fe": 3.44}, "volume_above_measured_percent": 11.2, "vCPU_hours": 1.4, "longest_run": "Our DFT code, PBE relaxation (3 atoms, 405 k-points, spin-polarised, 15 steps): 1.7 min on 4 vCPUs (Intel Xeon)"}, {"method": "PBEsol", "program": "our DFT code", "values": {"magnetic order": "antiferromagnetic", "spin moment of Fe": 3.37}, "volume_above_measured_percent": -7.4, "vCPU_hours": 1.9, "longest_run": "Our DFT code, PBEsol relaxation (12 atoms, 338 k-points, spin-polarised, 6 steps): 1.8 min on 16 vCPUs (AMD EPYC)"}, {"method": "PBEsol", "program": "VASP 6.6.1", "values": {"magnetic order": "antiferromagnetic", "spin moment of Fe": 3.37}, "volume_above_measured_percent": -7.4}, {"method": "revPBE", "program": "our DFT code", "qualified_as": {"magnetic order": "undecided"}, "caution": "Some of these results are doubtful; see the notes after them.", "values": {"magnetic order": "ferromagnetic", "spin moment of Fe": 3.48}, "volume_above_measured_percent": 43.7, "vCPU_hours": 2.1, "longest_run": "Our DFT code, revPBE relaxation (3 atoms, 405 k-points, spin-polarised, 21 steps): 3.4 min on 4 vCPUs (Intel Xeon)", "notes_on_the_results": {"notes": ["Its relaxation moved far from the starting structure, so its bonding may differ from the real crystal's."]}}, {"method": "RPBE", "program": "our DFT code", "qualified_as": {"magnetic order": "its energy against the other sort of order wasn't established"}, "caution": "Some of these results are doubtful; see the notes after them.", "values": {"magnetic order": "antiferromagnetic", "spin moment of Fe": 3.45}, "volume_above_measured_percent": 34.0, "vCPU_hours": 6.2, "longest_run": "Our DFT code, RPBE relaxation (6 atoms, 1,024 k-points, spin-polarised, 8 steps): 4.1 min on 16 vCPUs (Intel Xeon)"}], "GGAs with dispersion forces": [{"method": "BEEF-vdW", "program": "VASP 6.6.1", "qualified_as": {"magnetic order": "undecided"}, "values": {"magnetic order": "antiferromagnetic", "spin moment of Fe": 3.44}, "volume_above_measured_percent": 10.7}, {"method": "optB86b-vdW", "program": "VASP 6.6.1", "values": {"magnetic order": "antiferromagnetic", "spin moment of Fe": 3.4}, "volume_above_measured_percent": -5.4}, {"method": "optB88-vdW", "program": "VASP 6.6.1", "values": {"magnetic order": "antiferromagnetic", "spin moment of Fe": 3.41}, "volume_above_measured_percent": -2.6}, {"method": "PBE+D3", "program": "our DFT code", "caution": "Some of these results are doubtful; see the notes after them.", "values": {"magnetic order": "antiferromagnetic", "spin moment of Fe": 3.41}, "volume_above_measured_percent": -5.9, "vCPU_hours": 1.1, "longest_run": "Our DFT code, PBE+D3 relaxation (3 atoms, 405 k-points, spin-polarised, 15 steps): 97 s on 4 vCPUs (Intel Xeon)"}, {"method": "rev-vdW-DF2", "program": "VASP 6.6.1", "values": {"magnetic order": "antiferromagnetic", "spin moment of Fe": 3.39}, "volume_above_measured_percent": -5.2}, {"method": "revPBE+D3", "program": "our DFT code", "caution": "Some of these results are doubtful; see the notes after them.", "values": {"magnetic order": "antiferromagnetic", "spin moment of Fe": 3.42}, "volume_above_measured_percent": -7.6, "vCPU_hours": 1.4, "longest_run": "Our DFT code, revPBE+D3 relaxation (3 atoms, 405 k-points, spin-polarised, 19 steps): 2.6 min on 4 vCPUs (Intel Xeon)"}, {"method": "rVV10", "program": "VASP 6.6.1", "qualified_as": {"magnetic order": "undecided"}, "caution": "Some of these results are doubtful; see the notes after them.", "values": {"magnetic order": "antiferromagnetic", "spin moment of Fe": 3.36}, "volume_above_measured_percent": -0.9, "notes_on_the_results": {"notes": ["This order drops a symmetry axis through the Fe ions, whose partly filled d level can then take a filling of its orbitals that parallel spins may have missed. So its difference from parallel spins may not be a coupling of the spins and isn't counted as one, and the order is in doubt."]}}, {"method": "vdW-DF-cx", "program": "VASP 6.6.1", "values": {"magnetic order": "antiferromagnetic", "spin moment of Fe": 3.39}, "volume_above_measured_percent": -7.7}, {"method": "vdW-DF3-opt2", "program": "VASP 6.6.1", "values": {"magnetic order": "antiferromagnetic", "spin moment of Fe": 3.38}, "volume_above_measured_percent": -6.6}], "meta-GGAs": [{"method": "MS2", "program": "VASP 6.6.1", "qualified_as": {"magnetic order": "undecided"}, "values": {"magnetic order": "none", "spin moment of Fe": 0.0}, "volume_above_measured_percent": -6.7}, {"method": "revTPSS", "program": "VASP 6.6.1", "qualified_as": {"magnetic order": "undecided"}, "values": {"magnetic order": "antiferromagnetic", "spin moment of Fe": 3.42}, "volume_above_measured_percent": 24.7, "notes_on_the_results": {"notes": ["Its relaxed structure has space group C2/m."]}}, {"method": "r²SCAN", "program": "our DFT code", "values": {"magnetic order": "antiferromagnetic", "spin moment of Fe": 3.54}, "volume_above_measured_percent": 6.1, "vCPU_hours": 1.7, "longest_run": "Our DFT code, r²SCAN relaxation (3 atoms, 405 k-points, spin-polarised, 9 steps): 85 s on 4 vCPUs (AMD EPYC)"}, {"method": "r²SCAN+D3", "program": "our DFT code", "qualified_as": {"magnetic order": "undecided"}, "caution": "Some of these results are doubtful; see the notes after them.", "values": {"magnetic order": "antiferromagnetic", "spin moment of Fe": 3.52}, "volume_above_measured_percent": -0.5, "vCPU_hours": 5.3, "longest_run": "Our DFT code, r²SCAN+D3 single point (6 atoms, 225 k-points, spin-polarised): 4.2 min on 16 vCPUs (AMD EPYC)"}, {"method": "r²SCAN+D4", "program": "our DFT code", "qualified_as": {"magnetic order": "undecided"}, "values": {"magnetic order": "antiferromagnetic", "spin moment of Fe": 3.52}, "volume_above_measured_percent": 0.7, "vCPU_hours": 2.6, "longest_run": "Our DFT code, r²SCAN+D4 relaxation (12 atoms, 50 k-points, spin-polarised, 10 steps): 2.1 min on 16 vCPUs (Intel Xeon)"}, {"method": "r²SCAN+rVV10", "program": "our DFT code", "values": {"magnetic order": "antiferromagnetic", "spin moment of Fe": 3.52}, "volume_above_measured_percent": -0.4, "vCPU_hours": 3.0, "longest_run": "Our DFT code, r²SCAN+rVV10 relaxation (3 atoms, 2,890 k-points, spin-polarised, 4 steps): 1.8 min on 16 vCPUs (Intel Xeon)"}], "functionals with a Hubbard U": [{"method": "PBE+U", "program": "our DFT code", "values": {"magnetic order": "antiferromagnetic", "spin moment of Fe": 3.6}, "volume_above_measured_percent": 19.5, "vCPU_hours": 3.7, "longest_run": "Our DFT code, PBE+U relaxation (6 atoms, 180 k-points, spin-polarised, 22 steps): 6.7 min on 16 vCPUs (AMD EPYC)", "notes_on_the_results": {"notes": ["Its relaxed structure has space group C2/m."]}}, {"method": "r²SCAN+U+rVV10", "program": "our DFT code", "values": {"magnetic order": "antiferromagnetic", "spin moment of Fe": 3.63}, "volume_above_measured_percent": 1.7, "vCPU_hours": 1.5, "longest_run": "Our DFT code, r²SCAN+U+rVV10 relaxation (3 atoms, 144 k-points, spin-polarised, 11 steps): 3.0 min on 4 vCPUs (AMD EPYC)", "notes_on_the_results": {"notes": ["Its relaxed structure has space group C2/m."]}}, {"method": "PBEsol with its own U and V", "program": "our DFT code", "structure_from": "r²SCAN+U+rVV10", "calculation": "linear response for U and V", "magnetic_order_of_its_ground_state": "antiferromagnetic", "values": {"spin moment of Fe": 3.67}, "vCPU_hours": 0.76, "longest_run": "Our DFT code, PBEsol+U+V self-consistent Hubbard parameters by DFPT with ground states and bands (6 atoms, 9 k-points, 9-point q-mesh, spin-polarised): 2.9 min on 16 vCPUs (AMD EPYC)"}, {"method": "r²SCAN with its own U and V", "program": "our DFT code", "structure_from": "r²SCAN+U+rVV10", "calculation": "linear response for U and V in r²SCAN", "magnetic_order_of_its_ground_state": "antiferromagnetic", "values": {"spin moment of Fe": 3.73}, "vCPU_hours": 13, "longest_run": "Our DFT code, r²SCAN+U+V self-consistent Hubbard parameters by finite-difference linear response in the cell and a supercell, with ground states and bands (48 atoms, 4 k-points, spin-polarised): 13 min on 60 vCPUs (AMD EPYC)"}], "hybrid functionals": [{"method": "B3LYP", "program": "our DFT code", "qualified_as": {"magnetic order": "undecided"}, "caution": "Some of these results are doubtful; see the notes after them.", "values": {"magnetic order": "antiferromagnetic", "spin moment of Fe": 3.62}, "volume_above_measured_percent": 56.8, "vCPU_hours": 148, "longest_run": "Our DFT code, B3LYP relaxation (12 atoms, 48 k-points, spin-polarised, 18 steps): 3.3 h on 32 vCPUs (Intel Xeon)", "notes_on_the_results": {"notes": ["Its relaxation moved far from the starting structure, so its bonding may differ from the real crystal's."]}}, {"method": "HSE06", "program": "our DFT code", "qualified_as": {"magnetic order": "undecided"}, "values": {"magnetic order": "antiferromagnetic", "spin moment of Fe": 3.65}, "volume_above_measured_percent": 14.1, "vCPU_hours": 80, "longest_run": "Our DFT code, HSE06 relaxation (12 atoms, 48 k-points, spin-polarised, 10 steps): 83 min on 32 vCPUs (AMD EPYC)"}, {"method": "HSE06+D3", "program": "our DFT code", "qualified_as": {"magnetic order": "undecided"}, "caution": "Some of these results are doubtful; see the notes after them.", "values": {"magnetic order": "antiferromagnetic", "spin moment of Fe": 3.63}, "volume_above_measured_percent": -4.8, "vCPU_hours": 26, "longest_run": "Our DFT code, HSE06+D3 single point (6 atoms, 72 k-points, spin-polarised): 42 min on 16 vCPUs (Intel Xeon)"}, {"method": "HSEsol", "program": "our DFT code", "qualified_as": {"magnetic order": "undecided"}, "values": {"magnetic order": "antiferromagnetic", "spin moment of Fe": 3.62}, "volume_above_measured_percent": 1.9, "vCPU_hours": 50, "longest_run": "Our DFT code, HSEsol relaxation (12 atoms, 48 k-points, spin-polarised, 6 steps): 49 min on 32 vCPUs (Intel Xeon)"}, {"method": "PBE0", "program": "our DFT code", "qualified_as": {"magnetic order": "undecided"}, "values": {"magnetic order": "antiferromagnetic", "spin moment of Fe": 3.65}, "volume_above_measured_percent": 14.3, "vCPU_hours": 82, "longest_run": "Our DFT code, PBE0 relaxation (12 atoms, 48 k-points, spin-polarised, 10 steps): 78 min on 32 vCPUs (AMD EPYC)"}, {"method": "r²SCAN0", "program": "our DFT code", "qualified_as": {"magnetic order": "undecided"}, "values": {"magnetic order": "ferrimagnetic", "spin moment of Fe": 3.7}, "volume_above_measured_percent": 7.2, "vCPU_hours": 63, "longest_run": "Our DFT code, r²SCAN0 relaxation (12 atoms, 48 k-points, spin-polarised, 7 steps): 81 min on 32 vCPUs (Intel Xeon)"}, {"method": "r²SCANh", "program": "our DFT code", "qualified_as": {"magnetic order": "undecided"}, "values": {"magnetic order": "antiferromagnetic", "spin moment of Fe": 3.61}, "volume_above_measured_percent": 6.2, "vCPU_hours": 31, "longest_run": "Our DFT code, r²SCANh relaxation (12 atoms, 48 k-points, spin-polarised, 5 steps): 21 min on 32 vCPUs (Intel Xeon)"}]}, "without_a_value": [{"methods": ["AM05 in VASP", "r²SCAN in ABINIT", "r²SCAN-L in VASP", "OFR2 in VASP"], "why": "It gave no result. The electrons did not reach self-consistency."}, {"methods": ["vdW-DF2 in VASP", "LAK in VASP", "r²SCAN in VASP"], "why": "It gave no result. The electrons settled in another state when the bands were calculated."}, {"methods": ["SCAN in VASP"], "why": "Our set-up doesn't run it."}], "notes_on_the_results": {"notes_on_several_methods": [{"methods": ["BLYP", "revPBE", "RPBE", "B3LYP"], "note": "Its layers, chains or molecules are all but unbound in this functional, so its volume probably depends on where the relaxation stopped."}, {"methods": ["PBE+D3", "revPBE+D3", "r²SCAN+D3", "HSE06+D3"], "note": "D3's coefficients change steeply with this crystal's size, which may have given it a false cell, energy, modulus or magnetic order."}]}}